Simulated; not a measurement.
{"formula": "TiCoSb", "space_group": "F-43m", "property": "thermal conductivity of the lattice", "units": {"thermal conductivity of the lattice": "W/(m K)"}, "notes": ["Defects scatter too, so a real sample's value tends to lie below a perfect crystal's.", "Where a quantity has two measured values, the differences are from the first that is of the same thing as the calculation.", "The starting structure is a calculated one from the Materials Project, with 3 atoms in the primitive cell.", "A method without structure_from relaxed the crystal itself. Its time sums all of its runs on this crystal, with any search of magnetic orders. A method with structure_from starts from that ground state, whose runs its time leaves out, and so does one with relaxed_again_from, which then relaxes the crystal by its own method. Runs on elements and free atoms, which many crystals share, are mostly left out too. Machines differ, so like runs' times can differ severalfold. K-points are counted before symmetry."], "measured": [{"quantity": "thermal conductivity of the lattice", "value": 19, "conditions": "roughly, at room temperature", "source": "quoted by Zhu et al., Nature Communications, 2018"}, {"quantity": "thermal conductivity of the lattice", "value": 25, "conditions": "the higher of two measurements that differ twofold, at 300 K", "source": "quoted by Toher et al., arXiv:1407.7789, 2014"}], "calculated": {"other methods": [{"method": "Slack's formula on r²SCAN's elastic constants, at 300 K", "program": "dft", "structure_from": "r²SCAN", "calculation": "Christoffel's equation for sound", "notes": ["This is Slack's formula, with a Grüneisen parameter that is only guessed from Poisson's ratio. No scattering of phonons was calculated, and it is often over twofold off."], "values": {"thermal conductivity of the lattice": 31.8}, "minus_measured": {"thermal conductivity of the lattice": 12.8}, "vCPU_hours": 0.024, "longest_run": "r²SCAN relaxation in a fixed cell for the elastic constants (3 atoms, 7×7×7 k-mesh, 3 steps): 14 s on 4 vCPUs (Intel Xeon Platinum 8488C)"}]}}